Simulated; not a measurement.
{"formula": "MnGa4", "space_group": "Im-3m", "property": "magnetic order and moments", "units": {"spin moment of Mn": "μB"}, "notes": ["A real order can be non-collinear, or repeat over a longer distance than any of the few arrangements that are calculated.", "An ordered moment that is measured by neutrons includes the orbital part, and in an antiferromagnet is lowered by zero-point fluctuations of the spins, while a calculated one is the spin within a sphere.", "An atom's calculated moment is the spin within a sphere whose radius is about 0.4 of its shortest bond. That isn't what is measured: in an ionic crystal it leaves out part of the ion's spin, a tenth in one test. So no difference from a measured moment is worked out.", "A calculated order is given here only by its sort, so an antiferromagnetic one may have another pattern than the measured one.", "A hybrid's magnetic order is among a few collinear orders from r²SCAN's search.", "A ground state's spin moment of Mn is of the spin within an atomic sphere.", "A ground state's magnetic order is among collinear orders.", "The starting structure is a calculated one from the Materials Project, with 5 atoms in the primitive cell.", "Each ground state has the lowest of a few collinear magnetic orders, which needn't be the real crystal's.", "A method without structure_from relaxed the crystal itself. Its time sums all of its runs on this crystal, with any search of magnetic orders. A method with structure_from starts from that ground state, whose runs its time leaves out, and so does one with relaxed_again_from, which then relaxes the crystal by its own method. Runs on elements and free atoms, which many crystals share, are mostly left out too. Machines differ, so like runs' times can differ severalfold. K-points are counted before symmetry."], "measured": [{"quantity": "magnetic order", "value": "antiferromagnetic", "conditions": "with antiparallel moments at the cell's corners and centre, at 1.5 K, by neutron powder diffraction", "source": "Verchenko et al., arXiv:1802.03256, 2018"}, {"quantity": "ordered moment of Mn", "value": 0.8, "conditions": "at 1.5 K, by neutron powder diffraction, on a polycrystal", "source": "Verchenko et al., arXiv:1802.03256, 2018"}], "calculated": {"the local density approximation": [{"method": "LDA", "program": "our DFT code", "values": {"magnetic order": "antiferromagnetic", "spin moment of Mn": 0.79}, "vCPU_hours": 0.21, "longest_run": "Our DFT code, LDA single point (10 atoms, 256 k-points, spin-polarised, light settings): 27 s on 4 vCPUs (Intel Xeon)"}], "GGAs": [{"method": "AM05", "program": "VASP 6.6.1", "values": {"magnetic order": "antiferromagnetic", "spin moment of Mn": 0.94}}, {"method": "BLYP", "program": "our DFT code", "values": {"magnetic order": "antiferromagnetic", "spin moment of Mn": 1.31}, "vCPU_hours": 0.26, "longest_run": "Our DFT code, BLYP single point with band energies (10 atoms, 500 k-points, bands at 55 k-points, spin-polarised): 23 s on 4 vCPUs (Intel Xeon)"}, {"method": "PBE", "program": "our DFT code", "values": {"magnetic order": "antiferromagnetic", "spin moment of Mn": 1.19}, "vCPU_hours": 0.41, "longest_run": "Our DFT code, PBE single point (10 atoms, 500 k-points, spin-polarised): 30 s on 4 vCPUs (Intel Xeon)"}, {"method": "PBEsol", "program": "our DFT code", "values": {"magnetic order": "antiferromagnetic", "spin moment of Mn": 1.01}, "vCPU_hours": 0.19, "longest_run": "Our DFT code, PBEsol single point with band energies (10 atoms, 9×9×9 k-mesh, bands at 68 k-points, spin-polarised): 29 s on 4 vCPUs (Intel Xeon)"}, {"method": "revPBE", "program": "our DFT code", "values": {"magnetic order": "antiferromagnetic", "spin moment of Mn": 1.31}, "vCPU_hours": 0.35, "longest_run": "Our DFT code, revPBE single point (10 atoms, 500 k-points, spin-polarised): 29 s on 4 vCPUs (Intel Xeon)"}, {"method": "RPBE", "program": "our DFT code", "values": {"magnetic order": "antiferromagnetic", "spin moment of Mn": 1.36}, "vCPU_hours": 0.32, "longest_run": "Our DFT code, RPBE single point (10 atoms, 500 k-points, spin-polarised): 33 s on 4 vCPUs (Intel Xeon)"}], "GGAs with dispersion forces": [{"method": "BEEF-vdW", "program": "VASP 6.6.1", "values": {"magnetic order": "antiferromagnetic", "spin moment of Mn": 1.43}}, {"method": "optB86b-vdW", "program": "VASP 6.6.1", "values": {"magnetic order": "antiferromagnetic", "spin moment of Mn": 1.15}}, {"method": "optB88-vdW", "program": "VASP 6.6.1", "values": {"magnetic order": "antiferromagnetic", "spin moment of Mn": 1.2}}, {"method": "PBE+D3", "program": "our DFT code", "values": {"magnetic order": "antiferromagnetic", "spin moment of Mn": 1.1}, "vCPU_hours": 0.21, "longest_run": "Our DFT code, PBE+D3 single point with band energies (10 atoms, 9×9×9 k-mesh, bands at 68 k-points, spin-polarised): 25 s on 4 vCPUs (Intel Xeon)"}, {"method": "rev-vdW-DF2", "program": "VASP 6.6.1", "values": {"magnetic order": "antiferromagnetic", "spin moment of Mn": 1.15}}, {"method": "revPBE+D3", "program": "our DFT code", "values": {"magnetic order": "antiferromagnetic", "spin moment of Mn": 1.12}, "vCPU_hours": 0.18, "longest_run": "Our DFT code, revPBE+D3 single point (10 atoms, 256 k-points, spin-polarised, light settings): 21 s on 4 vCPUs (Intel Xeon)"}, {"method": "rVV10", "program": "VASP 6.6.1", "values": {"magnetic order": "antiferromagnetic", "spin moment of Mn": 1.16}}, {"method": "vdW-DF-cx", "program": "VASP 6.6.1", "values": {"magnetic order": "antiferromagnetic", "spin moment of Mn": 1.07}}, {"method": "vdW-DF2", "program": "VASP 6.6.1", "values": {"magnetic order": "antiferromagnetic", "spin moment of Mn": 1.39}}, {"method": "vdW-DF3-opt2", "program": "VASP 6.6.1", "values": {"magnetic order": "antiferromagnetic", "spin moment of Mn": 1.13}}], "meta-GGAs": [{"method": "LAK", "program": "VASP 6.6.1", "values": {"magnetic order": "antiferromagnetic", "spin moment of Mn": 2.59}}, {"method": "MS2", "program": "VASP 6.6.1", "notes": ["In our tests on magnetic metals, MS2's runs in VASP on one structure settled in states up to 0.17 eV per atom apart."], "values": {"magnetic order": "antiferromagnetic", "spin moment of Mn": 1.31}}, {"method": "revTPSS", "program": "VASP 6.6.1", "values": {"magnetic order": "antiferromagnetic", "spin moment of Mn": 1.23}}, {"method": "r²SCAN", "program": "our DFT code", "notes": ["In our tests r²SCAN made most magnetic metals' net moments too large, a few by over half. A weak moment can be several times too large, and even a large one may not be real."], "values": {"magnetic order": "antiferromagnetic", "spin moment of Mn": 1.9}, "vCPU_hours": 0.31, "longest_run": "Our DFT code, r²SCAN single point (10 atoms, 256 k-points, spin-polarised, light settings): 21 s on 4 vCPUs (Intel Xeon)"}, {"method": "r²SCAN", "program": "VASP 6.6.1", "notes": ["In our tests r²SCAN made most magnetic metals' net moments too large, a few by over half. A weak moment can be several times too large, and even a large one may not be real."], "values": {"magnetic order": "antiferromagnetic", "spin moment of Mn": 1.9}}, {"method": "r²SCAN+D3", "program": "our DFT code", "notes": ["In our tests, without D3, r²SCAN made most magnetic metals' net moments too large, a few by over half. A weak moment can be several times too large, and even a large one may not be real."], "values": {"magnetic order": "antiferromagnetic", "spin moment of Mn": 1.83}, "vCPU_hours": 0.45, "longest_run": "Our DFT code, r²SCAN+D3 single point with band energies (10 atoms, 9×9×9 k-mesh, bands at 68 k-points, spin-polarised): 25 s on 16 vCPUs (Intel Xeon)"}, {"method": "r²SCAN+D4", "program": "our DFT code", "notes": ["In our tests, without D4, r²SCAN made most magnetic metals' net moments too large, a few by over half. A weak moment can be several times too large, and even a large one may not be real."], "values": {"magnetic order": "antiferromagnetic", "spin moment of Mn": 1.84}, "vCPU_hours": 0.43, "longest_run": "Our DFT code, r²SCAN+D4 relaxation (10 atoms, 240 k-points, spin-polarised, 6 steps): 25 s on 16 vCPUs (Intel Xeon)"}, {"method": "r²SCAN+rVV10", "program": "our DFT code", "notes": ["In our tests, without rVV10, r²SCAN made most magnetic metals' net moments too large, a few by over half. A weak moment can be several times too large, and even a large one may not be real."], "values": {"magnetic order": "antiferromagnetic", "spin moment of Mn": 1.85}, "vCPU_hours": 0.69, "longest_run": "Our DFT code, r²SCAN+rVV10 relaxation (10 atoms, 240 k-points, spin-polarised, 6 steps): 62 s on 16 vCPUs (Intel Xeon)"}, {"method": "SCAN", "program": "VASP 6.6.1", "values": {"magnetic order": "antiferromagnetic", "spin moment of Mn": 1.68}}], "hybrid functionals": [{"method": "B3LYP", "program": "our DFT code", "notes": ["In a magnetic alloy or element, B3LYP has several states of the d orbitals, and one of lower symmetry may lie below this one. In our tests in HSE06 one did in four of eight such metals, by 0.04 to 0.21 eV per atom. Opposed spins can themselves lower the symmetry and reach such a state, so the difference between the two orders may be off by as much."], "values": {"magnetic order": "ferrimagnetic", "spin moment of Mn": 2.65}, "vCPU_hours": 7.0, "longest_run": "Our DFT code, B3LYP relaxation (10 atoms, 108 k-points, spin-polarised, 5 steps): 8.1 min on 16 vCPUs (AMD EPYC)"}, {"method": "HSE06", "program": "our DFT code", "notes": ["In a magnetic alloy or element, HSE06 has several states of the d orbitals, and one of lower symmetry may lie below this one. In our tests in HSE06 one did in four of eight such metals, by 0.04 to 0.21 eV per atom. Opposed spins can themselves lower the symmetry and reach such a state, so the difference between the two orders may be off by as much."], "values": {"magnetic order": "antiferromagnetic", "spin moment of Mn": 2.9}, "vCPU_hours": 5.1, "longest_run": "Our DFT code, HSE06 relaxation (10 atoms, 108 k-points, spin-polarised, 5 steps): 7.0 min on 16 vCPUs (Intel Xeon)"}, {"method": "HSE06+D3", "program": "our DFT code", "notes": ["In a magnetic alloy or element, HSE06+D3 has several states of the d orbitals, and one of lower symmetry may lie below this one. In our tests in HSE06 one did in four of eight such metals, by 0.04 to 0.21 eV per atom. Opposed spins can themselves lower the symmetry and reach such a state, so the difference between the two orders may be off by as much."], "values": {"magnetic order": "antiferromagnetic", "spin moment of Mn": 2.65}, "vCPU_hours": 5.5, "longest_run": "Our DFT code, HSE06+D3 relaxation (10 atoms, 108 k-points, spin-polarised, 4 steps): 6.4 min on 16 vCPUs (Intel Xeon)"}, {"method": "HSEsol", "program": "our DFT code", "notes": ["In a magnetic alloy or element, HSEsol has several states of the d orbitals, and one of lower symmetry may lie below this one. In our tests in HSE06 one did in four of eight such metals, by 0.04 to 0.21 eV per atom. Opposed spins can themselves lower the symmetry and reach such a state, so the difference between the two orders may be off by as much."], "values": {"magnetic order": "antiferromagnetic", "spin moment of Mn": 2.63}, "vCPU_hours": 6.1, "longest_run": "Our DFT code, HSEsol relaxation (10 atoms, 108 k-points, spin-polarised, 4 steps): 7.3 min on 16 vCPUs (Intel Xeon)"}, {"method": "PBE0", "program": "our DFT code", "notes": ["In a magnetic alloy or element, PBE0 has several states of the d orbitals, and one of lower symmetry may lie below this one. In our tests in HSE06 one did in four of eight such metals, by 0.04 to 0.21 eV per atom. Opposed spins can themselves lower the symmetry and reach such a state, so the difference between the two orders may be off by as much."], "values": {"magnetic order": "ferrimagnetic", "spin moment of Mn": 2.81}, "vCPU_hours": 9.3, "longest_run": "Our DFT code, PBE0 relaxation (10 atoms, 108 k-points, spin-polarised, 4 steps): 13 min on 16 vCPUs (Intel Xeon)"}, {"method": "r²SCAN0", "program": "our DFT code", "notes": ["In a magnetic alloy or element, r²SCAN0 has several states of the d orbitals, and one of lower symmetry may lie below this one. In our tests in HSE06 one did in four of eight such metals, by 0.04 to 0.21 eV per atom. Opposed spins can themselves lower the symmetry and reach such a state, so the difference between the two orders may be off by as much."], "values": {"magnetic order": "antiferromagnetic", "spin moment of Mn": 3.25}, "vCPU_hours": 7.0, "longest_run": "Our DFT code, r²SCAN0 relaxation (10 atoms, 108 k-points, spin-polarised, 6 steps): 10 min on 16 vCPUs (Intel Xeon)"}, {"method": "r²SCANh", "program": "our DFT code", "notes": ["In a magnetic alloy or element, r²SCANh has several states of the d orbitals, and one of lower symmetry may lie below this one. In our tests in HSE06 one did in four of eight such metals, by 0.04 to 0.21 eV per atom. Opposed spins can themselves lower the symmetry and reach such a state, so the difference between the two orders may be off by as much."], "values": {"magnetic order": "antiferromagnetic", "spin moment of Mn": 2.52}, "vCPU_hours": 4.9, "longest_run": "Our DFT code, r²SCANh relaxation (10 atoms, 108 k-points, spin-polarised, 4 steps): 4.3 min on 16 vCPUs (AMD EPYC)"}]}, "without_a_value": [{"methods": ["PBE+U in our DFT code"], "why": "Our set-up doesn't run it: PBE+U's Hubbard U and elements' energies were fitted to oxides, and don't hold in an alloy."}, {"methods": ["OFR2 in VASP"], "why": "It gave no result. The electrons did not reach self-consistency."}]}